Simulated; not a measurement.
{"formula": "BeAl2O4", "space_group": "Pnma", "property": "heat capacity and entropy", "units": {"heat capacity": "J/(K·mol of atoms)", "standard entropy": "J/(K·mol of atoms)"}, "notes": ["A measured heat capacity is at constant pressure, and so tends to lie above one at constant volume. It also includes any share of the spins and of the conduction electrons.", "A measured entropy includes any share of the spins and of the conduction electrons, and what expansion adds, which a value at a fixed volume leaves out.", "The starting structure is a measured one from the Crystallography Open Database, with 28 atoms in the primitive cell.", "A method without structure_from relaxed the crystal itself. Its time sums all of its runs on this crystal, with any search of magnetic orders. A method with structure_from starts from that ground state, whose runs its time leaves out, and so does one with relaxed_again_from, which then relaxes the crystal by its own method. Runs on elements and free atoms, which many crystals share, are mostly left out too. Machines differ, so like runs' times can differ severalfold. K-points are counted before symmetry."], "measured": [{"quantity": "heat capacity", "value": 15.05, "conditions": "at 298 K, by calorimetry", "source": "assessed by Ishihara and West, Journal of Research of the National Bureau of Standards Section A: Physics and Chemistry, 1976"}, {"quantity": "standard entropy", "value": 9.47, "conditions": "at 298 K, from the measured heat capacity", "source": "assessed by Ishihara and West, Journal of Research of the National Bureau of Standards Section A: Physics and Chemistry, 1976"}], "calculated": {"learned potentials": [{"method": "PET-MAD, quasi-harmonic to first order, at constant pressure, on a structure that the potential relaxed and DFT didn't, at 300 K", "program": "the learned potential PET-MAD", "relaxed_again_from": "r²SCAN", "calculation": "quasi-harmonic phonons in a learned potential", "values": {"heat capacity": 15.4}, "minus_measured": {"heat capacity": 0.3}, "vCPU_hours": 0.73, "longest_run": "The learned potential PET-MAD, relaxation, and quasi-harmonic phonons in supercells (28-atom unit cell): 11 min on 4 vCPUs (AMD EPYC)"}, {"method": "PET-OMAD, quasi-harmonic to first order, at constant pressure, on a structure that the potential relaxed and DFT didn't, at 300 K", "program": "the learned potential PET-OMAD", "relaxed_again_from": "r²SCAN", "calculation": "quasi-harmonic phonons in a learned potential", "values": {"heat capacity": 15.6}, "minus_measured": {"heat capacity": 0.5}, "vCPU_hours": 0.55, "longest_run": "The learned potential PET-OMAD, relaxation, and quasi-harmonic phonons in supercells (28-atom unit cell): 8.1 min on 4 vCPUs (AMD EPYC)"}, {"method": "PET-OMat, quasi-harmonic to first order, at constant pressure, on a structure that the potential relaxed and DFT didn't, at 300 K", "program": "the learned potential PET-OMat", "relaxed_again_from": "r²SCAN", "calculation": "quasi-harmonic phonons in a learned potential", "values": {"heat capacity": 15.7}, "minus_measured": {"heat capacity": 0.6}, "vCPU_hours": 0.5, "longest_run": "The learned potential PET-OMat, relaxation, and quasi-harmonic phonons in supercells (28-atom unit cell): 7.4 min on 4 vCPUs (AMD EPYC)"}], "GGAs": [{"method": "PBEsol, quasi-harmonic to first order, at constant pressure, with the electrons' part, if any, at 300 K, on the crystal relaxed again in that", "program": "The DFT code; the learned potential PET-OMAD; the learned potential PET-MAD; the learned potential PET-OMat", "relaxed_again_from": "r²SCAN", "calculation": "quasi-harmonic phonons", "notes": ["Learned potentials only chose its wavevectors and screened its stability."], "values": {"heat capacity": 15.4}, "minus_measured": {"heat capacity": 0.3}, "vCPU_hours": 2.9, "longest_run": "PBEsol single point (28 atoms, 108 k-points): 34 s on 4 vCPUs (Intel Xeon)"}], "meta-GGAs": [{"method": "r²SCAN, quasi-harmonic to first order, at constant pressure, with the electrons' part, if any, at 300 K", "program": "The DFT code; the learned potential PET-OMAD; the learned potential PET-MAD; the learned potential PET-OMat", "structure_from": "r²SCAN", "calculation": "quasi-harmonic phonons", "notes": ["Learned potentials only chose its wavevectors and screened its stability."], "values": {"heat capacity": 15.1}, "minus_measured": {"heat capacity": 0.0}, "vCPU_hours": 4.6, "longest_run": "r²SCAN single point (56 atoms, 24 k-points, 527 eV cutoff): 63 s on 16 vCPUs (Intel Xeon)"}]}}